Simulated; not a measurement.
{"formula": "LaRu4P12", "space_group": "Im-3", "property": "sound and Debye temperature", "units": {"Debye temperature": "K"}, "notes": ["The starting structure is a calculated one from the Materials Project, with 17 atoms in the primitive cell.", "Each ground state has the lowest of a few collinear magnetic orders, which needn't be the real crystal's.", "A method without structure_from relaxed the crystal itself. Its time sums all of its runs on this crystal, with any search of magnetic orders. A method with structure_from starts from that ground state, whose runs its time leaves out, and so does one with relaxed_again_from, which then relaxes the crystal by its own method. Runs on elements and free atoms, which many crystals share, are mostly left out too. Machines differ, so like runs' times can differ severalfold. K-points are counted before symmetry."], "notes_on_several_methods": [{"methods": ["B3LYP, from the polycrystal's moduli", "PBE0, from the polycrystal's moduli", "r²SCAN0, from the polycrystal's moduli", "r²SCANh, from the polycrystal's moduli"], "note": "With unscreened exchange a metal's shear constants may be further off."}, {"methods": "all", "note": "Those differ slightly, which adds to the error of any difference between the runs, and can by itself fail a check."}], "measured": [{"quantity": "Debye temperature", "value": 603, "conditions": "from the low-temperature heat capacity, on a polycrystal", "source": "Matsuhira et al., Journal of the Physical Society of Japan, 2009"}], "calculated": {"hybrid functionals": [{"method": "B3LYP, from the polycrystal's moduli", "program": "dft", "structure_from": "B3LYP", "calculation": "small strains in a hybrid", "magnetic_order_of_its_ground_state": "ferromagnetic, too faint to trust", "values": {"Debye temperature": 566}, "minus_measured": {"Debye temperature": -37}, "vCPU_hours": 7.4, "longest_run": "r²SCAN relaxation in a fixed cell for the elastic constants (17 atoms, 8×8×8 k-mesh, spin-polarised, 5 steps): 6.5 min on 16 vCPUs (Intel Xeon)", "notes_on_the_results": {"notes": ["The DFT code strained the relaxed crystal in B3LYP. Its largest moment is 0.02 μB. Its stresses are corrected for a coarse k-mesh by runs of r²SCAN.", "With 64 k-points on the coarse mesh in place of 32, the bulk and shear moduli are 157 and 105 GPa, and single strains' stiffnesses move by up to 4%."]}}, {"method": "HSE06+D3, from the polycrystal's moduli", "program": "dft", "structure_from": "HSE06+D3", "calculation": "small strains in HSE06", "notes": ["The DFT code strained the relaxed crystal in HSE06+D3. Its stresses are corrected for a coarse k-mesh by runs of r²SCAN+rVV10."], "values": {"Debye temperature": 601}, "minus_measured": {"Debye temperature": -2}, "vCPU_hours": 4.9, "longest_run": "HSE06+D3 relaxation in a fixed cell for the elastic constants (17 atoms, 4×4×4 k-mesh, 4 steps): 3.6 min on 16 vCPUs (AMD EPYC)", "notes_on_the_results": {"notes": ["With 125 k-points on the coarse mesh in place of 64, the bulk and shear moduli are 202 and 121 GPa, and single strains' stiffnesses move by up to 1%."]}}, {"method": "HSE06, from the polycrystal's moduli", "program": "dft", "structure_from": "HSE06", "calculation": "small strains in HSE06", "notes": ["The DFT code strained the relaxed crystal in HSE06. Its stresses are corrected for a coarse k-mesh by runs of r²SCAN."], "values": {"Debye temperature": 590}, "minus_measured": {"Debye temperature": -13}, "vCPU_hours": 6.4, "longest_run": "HSE06 relaxation in a fixed cell for the elastic constants (17 atoms, 4×4×4 k-mesh, 4 steps): 5.0 min on 16 vCPUs (AMD EPYC)", "notes_on_the_results": {"notes": ["With 125 k-points on the coarse mesh in place of 64, the bulk and shear moduli are 185 and 115 GPa, and single strains' stiffnesses move by up to 1%."]}}, {"method": "HSEsol, from the polycrystal's moduli", "program": "dft", "structure_from": "HSEsol", "calculation": "small strains in a hybrid", "notes": ["The DFT code strained the relaxed crystal in HSEsol. Its stresses are corrected for a coarse k-mesh by runs of r²SCAN."], "values": {"Debye temperature": 597}, "minus_measured": {"Debye temperature": -6}, "vCPU_hours": 5.1, "longest_run": "HSEsol relaxation in a fixed cell for the elastic constants (17 atoms, 4×4×4 k-mesh, 4 steps): 4.1 min on 16 vCPUs (AMD EPYC)", "notes_on_the_results": {"notes": ["With 125 k-points on the coarse mesh in place of 64, the bulk and shear moduli are 196 and 119 GPa, and single strains' stiffnesses move by up to 1%."]}}, {"method": "PBE0, from the polycrystal's moduli", "program": "dft", "structure_from": "PBE0", "calculation": "small strains in a hybrid", "magnetic_order_of_its_ground_state": "ferromagnetic, too faint to trust", "notes": ["The DFT code strained the relaxed crystal in PBE0. Its largest moment is 0.02 μB. Its stresses are corrected for a coarse k-mesh by runs of r²SCAN."], "values": {"Debye temperature": 586}, "minus_measured": {"Debye temperature": -17}, "vCPU_hours": 7.6, "longest_run": "PBE0 relaxation in a fixed cell for the elastic constants (17 atoms, 32 k-points, spin-polarised, 6 steps): 6.7 min on 16 vCPUs (AMD EPYC)", "notes_on_the_results": {"notes": ["With 64 k-points on the coarse mesh in place of 32, the bulk and shear moduli are 187 and 113 GPa, and single strains' stiffnesses move by up to 4%."]}}, {"method": "r²SCAN0, from the polycrystal's moduli", "program": "dft", "structure_from": "r²SCAN0", "calculation": "small strains in a hybrid", "magnetic_order_of_its_ground_state": "ferromagnetic, too faint to trust", "values": {"Debye temperature": 602}, "minus_measured": {"Debye temperature": -1}, "vCPU_hours": 8.0, "longest_run": "r²SCAN0 relaxation in a fixed cell for the elastic constants (17 atoms, 32 k-points, spin-polarised, 5 steps): 7.2 min on 16 vCPUs (AMD EPYC)", "notes_on_the_results": {"notes": ["The DFT code strained the relaxed crystal in r²SCAN0. Its largest moment is 0.02 μB. Its stresses are corrected for a coarse k-mesh by runs of r²SCAN.", "With 64 k-points on the coarse mesh in place of 32, the bulk and shear moduli are 191 and 119 GPa, and single strains' stiffnesses move by up to 4%."]}}, {"method": "r²SCANh, from the polycrystal's moduli", "program": "dft", "structure_from": "r²SCANh", "calculation": "small strains in a hybrid", "magnetic_order_of_its_ground_state": "ferromagnetic, too faint to trust", "values": {"Debye temperature": 590}, "minus_measured": {"Debye temperature": -13}, "vCPU_hours": 8.1, "longest_run": "r²SCAN relaxation in a fixed cell for the elastic constants (17 atoms, 9×9×9 k-mesh, spin-polarised, 5 steps): 7.0 min on 16 vCPUs (Intel Xeon)", "notes_on_the_results": {"notes": ["The DFT code strained the relaxed crystal in r²SCANh. Its largest moment is 0.02 μB. Its stresses are corrected for a coarse k-mesh by runs of r²SCAN.", "With 64 k-points on the coarse mesh in place of 32, the bulk and shear moduli are 181 and 115 GPa, and single strains' stiffnesses move by up to 2%."]}}]}}